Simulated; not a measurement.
{"formula": "ZrGeTe4", "space_group": "Cmc2_1", "property": "cell", "units": {"volume": "Å³ per atom", "a": "Å", "b": "Å", "c": "Å"}, "notes": ["The measured volume is a single paper's, mostly at room temperature, and other papers' can differ from it by 1 or 2%.", "A calculated cell leaves out zero-point and thermal expansion, unless its method names them.", "The starting structure is a measured one from the Crystallography Open Database, with 12 atoms in the primitive cell.", "A method without structure_from relaxed the crystal itself. Its time sums all of its runs on this crystal, with any search of magnetic orders. A method with structure_from starts from that ground state, whose runs its time leaves out, and so does one with relaxed_again_from, which then relaxes the crystal by its own method. Runs on elements and free atoms, which many crystals share, are mostly left out too. Machines differ, so like runs' times can differ severalfold. K-points are counted before symmetry."], "caution": "Some of these results are doubtful; see the notes after them.", "measured": [{"quantity": "volume", "value": 29.04, "conditions": "at 150 K", "source": "Lee et al., Acta Crystallographica E, 2007; COD 2215468"}, {"quantity": "a", "value": 3.979, "conditions": "at 150 K", "source": "Lee et al., Acta Crystallographica E, 2007; COD 2215468"}, {"quantity": "b", "value": 15.93, "conditions": "at 150 K", "source": "Lee et al., Acta Crystallographica E, 2007; COD 2215468"}, {"quantity": "c", "value": 10.996, "conditions": "at 150 K", "source": "Lee et al., Acta Crystallographica E, 2007; COD 2215468"}], "calculated": {"the local density approximation": [{"method": "LDA", "program": "our DFT code", "values": {"volume": 27.71, "a": 3.93, "b": 15.649, "c": 10.815}, "minus_measured": {"volume": -1.33, "a": -0.049, "b": -0.281, "c": -0.181}, "volume_above_measured_percent": -4.6, "vCPU_hours": 0.48, "longest_run": "Our DFT code, LDA relaxation (12 atoms, 81 k-points, 9 steps): 54 s on 4 vCPUs (AMD EPYC)"}], "GGAs": [{"method": "BLYP", "program": "our DFT code", "caution": "Some of these results are doubtful; see the notes after them.", "values": {"volume": 63.52}, "minus_measured": {"volume": 34.48}, "volume_above_measured_percent": 118.7, "vCPU_hours": 1.4, "longest_run": "Our DFT code, BLYP relaxation (12 atoms, 81 k-points, 29 steps): 5.1 min on 4 vCPUs (AMD EPYC)"}, {"method": "PBE", "program": "VASP 6.6.1", "values": {"volume": 32.2, "a": 4.027, "b": 17.236, "c": 11.133}, "minus_measured": {"volume": 3.16, "a": 0.048, "b": 1.306, "c": 0.137}, "volume_above_measured_percent": 10.9}, {"method": "PBE", "program": "our DFT code", "values": {"volume": 32.19, "a": 4.028, "b": 17.232, "c": 11.132}, "minus_measured": {"volume": 3.15, "a": 0.049, "b": 1.302, "c": 0.136}, "volume_above_measured_percent": 10.9, "vCPU_hours": 0.46, "longest_run": "Our DFT code, PBE single point (12 atoms, 160 k-points): 52 s on 4 vCPUs (Intel Xeon)"}, {"method": "PBEsol", "program": "our DFT code", "values": {"volume": 28.66, "a": 3.958, "b": 15.94, "c": 10.903}, "minus_measured": {"volume": -0.38, "a": -0.021, "b": 0.01, "c": -0.093}, "volume_above_measured_percent": -1.3, "vCPU_hours": 0.44, "longest_run": "Our DFT code, PBEsol single point (12 atoms, 160 k-points): 48 s on 4 vCPUs (Intel Xeon)"}, {"method": "PBEsol", "program": "VASP 6.6.1", "values": {"volume": 28.65, "a": 3.957, "b": 15.936, "c": 10.903}, "minus_measured": {"volume": -0.39, "a": -0.022, "b": 0.006, "c": -0.093}, "volume_above_measured_percent": -1.4}, {"method": "revPBE", "program": "our DFT code", "caution": "Some of these results are doubtful; see the notes after them.", "values": {"volume": 44.76}, "minus_measured": {"volume": 15.72}, "volume_above_measured_percent": 54.1, "vCPU_hours": 0.7, "longest_run": "Our DFT code, revPBE relaxation (12 atoms, 81 k-points, 17 steps): 2.4 min on 4 vCPUs (AMD EPYC)"}, {"method": "RPBE", "program": "our DFT code", "caution": "Some of these results are doubtful; see the notes after them.", "values": {"volume": 41.65}, "minus_measured": {"volume": 12.61}, "volume_above_measured_percent": 43.4, "vCPU_hours": 0.7, "longest_run": "Our DFT code, RPBE relaxation (12 atoms, 81 k-points, 12 steps): 94 s on 4 vCPUs (AMD EPYC)"}], "GGAs with dispersion forces": [{"method": "BEEF-vdW", "program": "VASP 6.6.1", "values": {"volume": 32.18, "a": 4.047, "b": 16.965, "c": 11.249}, "minus_measured": {"volume": 3.14, "a": 0.068, "b": 1.035, "c": 0.253}, "volume_above_measured_percent": 10.8}, {"method": "optB86b-vdW", "program": "VASP 6.6.1", "values": {"volume": 29.5, "a": 3.995, "b": 16.048, "c": 11.045}, "minus_measured": {"volume": 0.46, "a": 0.016, "b": 0.118, "c": 0.049}, "volume_above_measured_percent": 1.6}, {"method": "optB88-vdW", "program": "VASP 6.6.1", "values": {"volume": 30.5, "a": 4.031, "b": 16.285, "c": 11.15}, "minus_measured": {"volume": 1.46, "a": 0.052, "b": 0.355, "c": 0.154}, "volume_above_measured_percent": 5.0}, {"method": "PBE+D3", "program": "our DFT code", "values": {"volume": 28.33, "a": 3.965, "b": 15.691, "c": 10.928}, "minus_measured": {"volume": -0.71, "a": -0.014, "b": -0.239, "c": -0.068}, "volume_above_measured_percent": -2.4, "vCPU_hours": 0.4, "longest_run": "Our DFT code, PBE+D3 relaxation (12 atoms, 81 k-points, 9 steps): 37 s on 4 vCPUs (AMD EPYC)"}, {"method": "rev-vdW-DF2", "program": "VASP 6.6.1", "values": {"volume": 29.6, "a": 4, "b": 16.063, "c": 11.058}, "minus_measured": {"volume": 0.56, "a": 0.021, "b": 0.133, "c": 0.062}, "volume_above_measured_percent": 1.9}, {"method": "revPBE+D3", "program": "our DFT code", "values": {"volume": 27.28, "a": 3.934, "b": 15.347, "c": 10.846}, "minus_measured": {"volume": -1.76, "a": -0.045, "b": -0.583, "c": -0.15}, "volume_above_measured_percent": -6.1, "vCPU_hours": 0.7, "longest_run": "Our DFT code, revPBE+D3 relaxation (12 atoms, 81 k-points, 10 steps): 85 s on 4 vCPUs (Intel Xeon)"}, {"method": "rVV10", "program": "VASP 6.6.1", "values": {"volume": 31.12, "a": 4.071, "b": 16.324, "c": 11.236}, "minus_measured": {"volume": 2.08, "a": 0.092, "b": 0.394, "c": 0.24}, "volume_above_measured_percent": 7.1}, {"method": "vdW-DF-cx", "program": "VASP 6.6.1", "values": {"volume": 28.68, "a": 3.969, "b": 15.816, "c": 10.965}, "minus_measured": {"volume": -0.36, "a": -0.01, "b": -0.114, "c": -0.031}, "volume_above_measured_percent": -1.3}, {"method": "vdW-DF2", "program": "VASP 6.6.1", "values": {"volume": 34.86, "a": 4.176, "b": 17.258, "c": 11.609}, "minus_measured": {"volume": 5.82, "a": 0.197, "b": 1.328, "c": 0.613}, "volume_above_measured_percent": 20.0}, {"method": "vdW-DF3-opt2", "program": "VASP 6.6.1", "values": {"volume": 29.33, "a": 3.992, "b": 15.976, "c": 11.036}, "minus_measured": {"volume": 0.29, "a": 0.013, "b": 0.046, "c": 0.04}, "volume_above_measured_percent": 1.0}], "meta-GGAs": [{"method": "LAK", "program": "VASP 6.6.1", "values": {"volume": 33.58, "a": 4.098, "b": 17.274, "c": 11.383}, "minus_measured": {"volume": 4.54, "a": 0.119, "b": 1.344, "c": 0.387}, "volume_above_measured_percent": 15.6}, {"method": "MS2", "program": "VASP 6.6.1", "values": {"volume": 29.71, "a": 3.984, "b": 16.317, "c": 10.969}, "minus_measured": {"volume": 0.67, "a": 0.005, "b": 0.387, "c": -0.027}, "volume_above_measured_percent": 2.3}, {"method": "OFR2", "program": "VASP 6.6.1", "values": {"volume": 29.51, "a": 3.984, "b": 16.182, "c": 10.987}, "minus_measured": {"volume": 0.47, "a": 0.005, "b": 0.252, "c": -0.009}, "volume_above_measured_percent": 1.6}, {"method": "revTPSS", "program": "VASP 6.6.1", "values": {"volume": 29.47, "a": 3.972, "b": 16.173, "c": 11.012}, "minus_measured": {"volume": 0.43, "a": -0.007, "b": 0.243, "c": 0.016}, "volume_above_measured_percent": 1.5}, {"method": "r²SCAN", "program": "our DFT code", "values": {"volume": 31.45, "a": 4.029, "b": 16.794, "c": 11.154}, "minus_measured": {"volume": 2.41, "a": 0.05, "b": 0.864, "c": 0.158}, "volume_above_measured_percent": 8.3, "vCPU_hours": 0.43, "longest_run": "Our DFT code, r²SCAN single point (12 atoms, 48 k-points, spin-polarised): 27 s on 4 vCPUs (AMD EPYC)"}, {"method": "r²SCAN", "program": "VASP 6.6.1", "values": {"volume": 31.42, "a": 4.028, "b": 16.781, "c": 11.154}, "minus_measured": {"volume": 2.38, "a": 0.049, "b": 0.851, "c": 0.158}, "volume_above_measured_percent": 8.2}, {"method": "r²SCAN", "program": "ABINIT 10.8.3", "values": {"volume": 31.42, "a": 4.032, "b": 16.774, "c": 11.15}, "minus_measured": {"volume": 2.38, "a": 0.053, "b": 0.844, "c": 0.154}, "volume_above_measured_percent": 8.2}, {"method": "r²SCAN+D3", "program": "our DFT code", "values": {"volume": 29.86, "a": 4.004, "b": 16.181, "c": 11.063}, "minus_measured": {"volume": 0.82, "a": 0.025, "b": 0.251, "c": 0.067}, "volume_above_measured_percent": 2.8, "vCPU_hours": 0.59, "longest_run": "Our DFT code, r²SCAN+D3 single point (12 atoms, 160 k-points): 49 s on 4 vCPUs (Intel Xeon)"}, {"method": "r²SCAN+D4", "program": "our DFT code", "values": {"volume": 30.38, "a": 4.013, "b": 16.37, "c": 11.098}, "minus_measured": {"volume": 1.34, "a": 0.034, "b": 0.44, "c": 0.102}, "volume_above_measured_percent": 4.6, "vCPU_hours": 0.45, "H100_GPU_hours": 0.0011, "longest_run": "Our DFT code, r²SCAN+D4 relaxation (12 atoms, 81 k-points, 8 steps): 1.7 min on 4 vCPUs (Intel Xeon Platinum 8488C)"}, {"method": "r²SCAN+rVV10", "program": "our DFT code", "values": {"volume": 29.95, "a": 4.007, "b": 16.194, "c": 11.078}, "minus_measured": {"volume": 0.91, "a": 0.028, "b": 0.264, "c": 0.082}, "volume_above_measured_percent": 3.1, "vCPU_hours": 0.53, "longest_run": "Our DFT code, r²SCAN+rVV10 single point (12 atoms, 48 k-points, spin-polarised): 26 s on 4 vCPUs (AMD EPYC)"}, {"method": "r²SCAN-L", "program": "VASP 6.6.1", "values": {"volume": 31.44, "a": 4.027, "b": 16.782, "c": 11.165}, "minus_measured": {"volume": 2.4, "a": 0.048, "b": 0.852, "c": 0.169}, "volume_above_measured_percent": 8.3}, {"method": "SCAN", "program": "VASP 6.6.1", "values": {"volume": 30.66, "a": 4.016, "b": 16.545, "c": 11.077}, "minus_measured": {"volume": 1.62, "a": 0.037, "b": 0.615, "c": 0.081}, "volume_above_measured_percent": 5.6}], "hybrid functionals": [{"method": "B3LYP", "program": "our DFT code", "caution": "Some of these results are doubtful; see the notes after them.", "values": {"volume": 58.44}, "minus_measured": {"volume": 29.4}, "volume_above_measured_percent": 101.2, "vCPU_hours": 6.1, "longest_run": "Our DFT code, B3LYP relaxation (12 atoms, 24 k-points, 20 steps): 6.4 min on 16 vCPUs (AMD EPYC)"}, {"method": "HSE06", "program": "our DFT code", "values": {"volume": 31.68, "a": 4.009, "b": 17.167, "c": 11.05}, "minus_measured": {"volume": 2.64, "a": 0.03, "b": 1.237, "c": 0.054}, "volume_above_measured_percent": 9.1, "vCPU_hours": 1.5, "longest_run": "Our DFT code, HSE06 relaxation (12 atoms, 24 k-points, 7 steps): 68 s on 16 vCPUs (AMD EPYC)"}, {"method": "HSE06", "program": "VASP 6.6.1", "values": {"volume": 30.91, "a": 3.998, "b": 16.848, "c": 11.014}, "minus_measured": {"volume": 1.87, "a": 0.019, "b": 0.918, "c": 0.018}, "volume_above_measured_percent": 6.4}, {"method": "HSE06+D3", "program": "our DFT code", "values": {"volume": 27.26, "a": 3.932, "b": 15.402, "c": 10.802}, "minus_measured": {"volume": -1.78, "a": -0.047, "b": -0.528, "c": -0.194}, "volume_above_measured_percent": -6.1, "vCPU_hours": 1.6, "longest_run": "Our DFT code, HSE06+D3 relaxation (12 atoms, 24 k-points, 9 steps): 2.5 min on 16 vCPUs (Intel Xeon)"}, {"method": "HSEsol", "program": "our DFT code", "values": {"volume": 29.19, "a": 3.967, "b": 16.17, "c": 10.923}, "minus_measured": {"volume": 0.15, "a": -0.012, "b": 0.24, "c": -0.073}, "volume_above_measured_percent": 0.5, "vCPU_hours": 3.8, "longest_run": "Our DFT code, HSEsol relaxation (12 atoms, 24 k-points, 8 steps): 8.1 min on 16 vCPUs (AMD EPYC)"}, {"method": "PBE0", "program": "our DFT code", "values": {"volume": 31.58, "a": 4.008, "b": 17.103, "c": 11.056}, "minus_measured": {"volume": 2.54, "a": 0.029, "b": 1.173, "c": 0.06}, "volume_above_measured_percent": 8.7, "vCPU_hours": 2.1, "longest_run": "Our DFT code, PBE0 relaxation (12 atoms, 24 k-points, 7 steps): 2.8 min on 16 vCPUs (AMD EPYC)"}, {"method": "r²SCAN0", "program": "our DFT code", "values": {"volume": 31.23, "a": 4.013, "b": 16.833, "c": 11.095}, "minus_measured": {"volume": 2.19, "a": 0.034, "b": 0.903, "c": 0.099}, "volume_above_measured_percent": 7.5, "vCPU_hours": 1.8, "longest_run": "Our DFT code, r²SCAN0 relaxation (12 atoms, 24 k-points, 7 steps): 2.7 min on 16 vCPUs (AMD EPYC)"}, {"method": "r²SCANh", "program": "our DFT code", "values": {"volume": 31.37, "a": 4.025, "b": 16.805, "c": 11.13}, "minus_measured": {"volume": 2.33, "a": 0.046, "b": 0.875, "c": 0.134}, "volume_above_measured_percent": 8.0, "vCPU_hours": 1.4, "longest_run": "Our DFT code, r²SCANh relaxation (12 atoms, 24 k-points, 6 steps): 1.7 min on 16 vCPUs (AMD EPYC)"}]}, "without_a_value": [{"methods": ["AM05 in VASP"], "why": "It gave no result. The electrons did not reach self-consistency."}], "notes_on_the_results": {"notes_on_several_methods": [{"methods": ["BLYP", "revPBE", "RPBE", "B3LYP"], "note": "Its relaxation moved far from the starting structure, so its bonding may differ from the real crystal's."}, {"methods": ["BLYP", "revPBE", "RPBE", "B3LYP"], "note": "Its layers, chains or molecules are all but unbound in this functional, so its volume probably depends on where the relaxation stopped."}]}}